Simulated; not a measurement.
{"formula": "CaMgSiO4", "space_group": "Pnma", "property": "heat capacity and entropy", "units": {"heat capacity": "J/(K·mol of atoms)", "standard entropy": "J/(K·mol of atoms)"}, "notes": ["A measured heat capacity is at constant pressure, and so tends to lie above one at constant volume. It also includes any share of the spins and of the conduction electrons.", "A measured entropy includes any share of the spins and of the conduction electrons, and what expansion adds, which a value at a fixed volume leaves out.", "The starting structure is a measured one from the Crystallography Open Database, with 28 atoms in the primitive cell.", "A method without structure_from relaxed the crystal itself. Its time sums all of its runs on this crystal, with any search of magnetic orders. A method with structure_from starts from that ground state, whose runs its time leaves out, and so does one with relaxed_again_from, which then relaxes the crystal by its own method. Runs on elements and free atoms, which many crystals share, are mostly left out too. Machines differ, so like runs' times can differ severalfold. K-points are counted before symmetry."], "measured": [{"quantity": "heat capacity", "value": 17.57, "conditions": "at 298 K", "source": "assessed by Robie and Hemingway, U.S. Geological Survey Bulletin 2131, 1995"}, {"quantity": "standard entropy", "value": 15.44, "conditions": "at 298 K", "source": "assessed by Robie and Hemingway, U.S. Geological Survey Bulletin 2131, 1995"}], "calculated": {"learned potentials": [{"method": "PET-MAD, quasi-harmonic to first order, at constant pressure, on a structure that the potential relaxed and DFT didn't, at 300 K", "program": "the learned potential PET-MAD", "relaxed_again_from": "r²SCAN", "calculation": "quasi-harmonic phonons in a learned potential", "values": {"heat capacity": 17.8}, "minus_measured": {"heat capacity": 0.2}, "vCPU_hours": 0.65, "longest_run": "The learned potential PET-MAD, relaxation, and quasi-harmonic phonons in supercells (28-atom unit cell): 9.4 min on 4 vCPUs (Intel Xeon)"}, {"method": "PET-OMAD, quasi-harmonic to first order, at constant pressure, on a structure that the potential relaxed and DFT didn't, at 300 K", "program": "the learned potential PET-OMAD", "relaxed_again_from": "r²SCAN", "calculation": "quasi-harmonic phonons in a learned potential", "values": {"heat capacity": 18.0}, "minus_measured": {"heat capacity": 0.4}, "vCPU_hours": 0.61, "longest_run": "The learned potential PET-OMAD, relaxation, and quasi-harmonic phonons in supercells (28-atom unit cell): 9.0 min on 4 vCPUs (AMD EPYC)"}, {"method": "PET-OMat, quasi-harmonic to first order, at constant pressure, on a structure that the potential relaxed and DFT didn't, at 300 K", "program": "the learned potential PET-OMat", "relaxed_again_from": "r²SCAN", "calculation": "quasi-harmonic phonons in a learned potential", "values": {"heat capacity": 18.1}, "minus_measured": {"heat capacity": 0.5}, "vCPU_hours": 0.61, "longest_run": "The learned potential PET-OMat, relaxation, and quasi-harmonic phonons in supercells (28-atom unit cell): 9.0 min on 4 vCPUs (AMD EPYC)"}], "GGAs": [{"method": "PBEsol, quasi-harmonic to first order, at constant pressure, with the electrons' part, if any, at 300 K, on the crystal relaxed again in that", "program": "The DFT code; the learned potential PET-OMAD; the learned potential PET-MAD; the learned potential PET-OMat", "relaxed_again_from": "r²SCAN", "calculation": "quasi-harmonic phonons", "notes": ["Learned potentials only chose its wavevectors and screened its stability."], "values": {"heat capacity": 17.9}, "minus_measured": {"heat capacity": 0.3}, "vCPU_hours": 3.0, "longest_run": "PBEsol single point (56 atoms, 12 k-points): 59 s on 4 vCPUs (Intel Xeon)"}], "meta-GGAs": [{"method": "r²SCAN, quasi-harmonic to first order, at constant pressure, with the electrons' part, if any, at 300 K", "program": "The DFT code; the learned potential PET-OMAD; the learned potential PET-MAD; the learned potential PET-OMat", "structure_from": "r²SCAN", "calculation": "quasi-harmonic phonons", "notes": ["Learned potentials only chose its wavevectors and screened its stability."], "values": {"heat capacity": 17.6}, "minus_measured": {"heat capacity": 0.0}, "vCPU_hours": 3.2, "longest_run": "r²SCAN single point (56 atoms, 12 k-points): 37 s on 16 vCPUs (Intel Xeon)"}]}}